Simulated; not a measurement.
{"formula": "ZnTe", "space_group": "F-43m", "property": "permittivity and refractive index", "units": {}, "notes": ["A static permittivity can change greatly with temperature where a phonon is soft.", "An index that is measured with visible or near-infrared light lies above its long-wavelength limit, and the more so the nearer the light is to the gap.", "The starting structure is a measured one from the Crystallography Open Database, with 2 atoms in the primitive cell.", "A method without structure_from relaxed the crystal itself. Its time sums all of its runs on this crystal, with any search of magnetic orders. A method with structure_from starts from that ground state, whose runs its time leaves out, and so does one with relaxed_again_from, which then relaxes the crystal by its own method. Runs on elements and free atoms, which many crystals share, are mostly left out too. Machines differ, so like runs' times can differ severalfold. K-points are counted before symmetry."], "caution": "Some of these results are doubtful; see the notes after them.", "measured": [{"quantity": "static permittivity", "value": 10.1, "conditions": "at 300 K", "source": "quoted by Li, Journal of Physical and Chemical Reference Data, 1984"}, {"quantity": "electronic permittivity", "value": 7.28, "conditions": "at 300 K, from the refractive index", "source": "quoted by Li, Journal of Physical and Chemical Reference Data, 1984"}, {"quantity": "refractive index", "value": 2.719, "conditions": "for light of 2,000 nm, at 293 K, by a fit to measured indices", "source": "assessed by Li, Journal of Physical and Chemical Reference Data, 1984"}], "calculated": {"the local density approximation": [{"method": "LDA", "program": "our DFT code", "structure_from": "LDA", "calculation": "the dielectric response", "qualified_as": {"refractive index": "of the electrons alone, at long wavelengths"}, "caution": "Some of these results are doubtful; see the notes after them.", "values": {"static permittivity": 11.3, "electronic permittivity": 9.15, "refractive index": 3.02}, "minus_measured": {"static permittivity": 1.2, "electronic permittivity": 1.87, "refractive index": 0.3}, "vCPU_hours": 0.17, "longest_run": "Our DFT code, LDA DFPT Γ-point phonons, permittivity and Born charges with their ground state (2 atoms, 432 k-points, 2,304-point k-mesh for the field's response in a reduced basis): 2.5 min on 4 vCPUs (Intel Xeon)", "notes_on_the_results": {"notes": ["In LDA, whose gaps are usually too narrow, the least direct gap is only 1.27 eV, so the index and the figures that follow from it may be too large."]}}], "GGAs": [{"method": "BLYP", "program": "our DFT code", "structure_from": "BLYP", "calculation": "the dielectric response", "qualified_as": {"refractive index": "of the electrons alone, at long wavelengths"}, "caution": "Some of these results are doubtful; see the notes after them.", "values": {"static permittivity": 13.8, "electronic permittivity": 9.67, "refractive index": 3.11}, "minus_measured": {"static permittivity": 3.7, "electronic permittivity": 2.39, "refractive index": 0.39}, "vCPU_hours": 0.031, "longest_run": "Our DFT code, BLYP DFPT Γ-point phonons, permittivity and Born charges with their ground state (2 atoms, 9×9×9 k-mesh, 12×12×12 non-uniform k-mesh for the field's response in a reduced basis): 28 s on 4 vCPUs (Intel Xeon)", "notes_on_the_results": {"notes": ["In BLYP, whose gaps are usually too narrow, the least direct gap is only 0.68 eV, so the index and the figures that follow from it may be too large."]}}, {"method": "PBE", "program": "our DFT code", "structure_from": "PBE", "calculation": "the dielectric response", "qualified_as": {"refractive index": "of the electrons alone, at long wavelengths"}, "caution": "Some of these results are doubtful; see the notes after them.", "values": {"static permittivity": 12.1, "electronic permittivity": 9.06, "refractive index": 3.01}, "minus_measured": {"static permittivity": 2.0, "electronic permittivity": 1.78, "refractive index": 0.29}, "vCPU_hours": 0.023, "longest_run": "Our DFT code, PBE DFPT Γ-point phonons, permittivity and Born charges with their ground state (2 atoms, 7×7×7 k-mesh, 10×10×10 non-uniform k-mesh for the field's response in a reduced basis): 21 s on 4 vCPUs (Intel Xeon)", "notes_on_the_results": {"notes": ["In PBE, whose gaps are usually too narrow, the least direct gap is only 1.07 eV, so the index and the figures that follow from it may be too large."]}}, {"method": "PBEsol", "program": "our DFT code", "structure_from": "PBEsol", "calculation": "the dielectric response", "qualified_as": {"refractive index": "of the electrons alone, at long wavelengths"}, "caution": "Some of these results are doubtful; see the notes after them.", "values": {"static permittivity": 11.5, "electronic permittivity": 9.07, "refractive index": 3.01}, "minus_measured": {"static permittivity": 1.4, "electronic permittivity": 1.79, "refractive index": 0.29}, "vCPU_hours": 0.053, "longest_run": "Our DFT code, PBEsol DFPT Γ-point phonons, permittivity and Born charges with their ground state (2 atoms, 7×7×7 k-mesh, 10×10×10 non-uniform k-mesh for the field's response in a reduced basis): 48 s on 4 vCPUs (Intel Xeon)", "notes_on_the_results": {"notes": ["In PBEsol, whose gaps are usually too narrow, the least direct gap is only 1.23 eV, so the index and the figures that follow from it may be too large."]}}, {"method": "PBEsol", "program": "our DFT code", "structure_from": "r²SCAN+rVV10", "calculation": "the electrons' response", "qualified_as": {"electronic permittivity": "on the structure from r²SCAN+rVV10", "refractive index": "on the structure from r²SCAN+rVV10, of the electrons alone, at long wavelengths"}, "values": {"electronic permittivity": 9.1, "refractive index": 3.02}, "minus_measured": {"electronic permittivity": 1.82, "refractive index": 0.3}, "vCPU_hours": 0.017, "longest_run": "Our DFT code, PBEsol DFPT permittivity and Born charges with their ground state (2 atoms, 7×7×7 k-mesh, 10×10×10 non-uniform k-mesh for the field's response in a reduced basis): 12 s on 4 vCPUs (Intel Xeon)"}, {"method": "revPBE", "program": "our DFT code", "structure_from": "revPBE", "calculation": "the dielectric response", "qualified_as": {"refractive index": "of the electrons alone, at long wavelengths"}, "caution": "Some of these results are doubtful; see the notes after them.", "values": {"static permittivity": 12.3, "electronic permittivity": 8.93, "refractive index": 2.99}, "minus_measured": {"static permittivity": 2.2, "electronic permittivity": 1.65, "refractive index": 0.27}, "vCPU_hours": 0.069, "longest_run": "Our DFT code, revPBE DFPT Γ-point phonons, permittivity and Born charges with their ground state (2 atoms, 7×7×7 k-mesh, 10×10×10 non-uniform k-mesh for the field's response in a reduced basis): 62 s on 4 vCPUs (Intel Xeon)", "notes_on_the_results": {"notes": ["In revPBE, whose gaps are usually too narrow, the least direct gap is only 1.04 eV, so the index and the figures that follow from it may be too large."]}}, {"method": "RPBE", "program": "our DFT code", "structure_from": "RPBE", "calculation": "the dielectric response", "qualified_as": {"refractive index": "of the electrons alone, at long wavelengths"}, "caution": "Some of these results are doubtful; see the notes after them.", "values": {"static permittivity": 12.4, "electronic permittivity": 8.89, "refractive index": 2.98}, "minus_measured": {"static permittivity": 2.3, "electronic permittivity": 1.61, "refractive index": 0.26}, "vCPU_hours": 0.02, "longest_run": "Our DFT code, RPBE DFPT Γ-point phonons, permittivity and Born charges with their ground state (2 atoms, 7×7×7 k-mesh, 10×10×10 non-uniform k-mesh for the field's response in a reduced basis): 18 s on 4 vCPUs (Intel Xeon)", "notes_on_the_results": {"notes": ["In RPBE, whose gaps are usually too narrow, the least direct gap is only 1.03 eV, so the index and the figures that follow from it may be too large."]}}], "GGAs with dispersion forces": [{"method": "PBE+D3", "program": "our DFT code", "structure_from": "PBE+D3", "calculation": "the dielectric response", "qualified_as": {"refractive index": "of the electrons alone, at long wavelengths"}, "caution": "Some of these results are doubtful; see the notes after them.", "values": {"static permittivity": 11.3, "electronic permittivity": 8.88, "refractive index": 2.98}, "minus_measured": {"static permittivity": 1.2, "electronic permittivity": 1.6, "refractive index": 0.26}, "vCPU_hours": 0.016, "longest_run": "Our DFT code, PBE+D3 DFPT Γ-point phonons, permittivity and Born charges with their ground state (2 atoms, 7×7×7 k-mesh, 10×10×10 non-uniform k-mesh for the field's response in a reduced basis): 14 s on 4 vCPUs (AMD EPYC)", "notes_on_the_results": {"notes": ["In PBE+D3, whose gaps are usually too narrow, the least direct gap is only 1.29 eV, so the index and the figures that follow from it may be too large."]}}, {"method": "revPBE+D3", "program": "our DFT code", "structure_from": "revPBE+D3", "calculation": "the dielectric response", "qualified_as": {"refractive index": "of the electrons alone, at long wavelengths"}, "caution": "Some of these results are doubtful; see the notes after them.", "values": {"static permittivity": 10.9, "electronic permittivity": 8.63, "refractive index": 2.94}, "minus_measured": {"static permittivity": 0.8, "electronic permittivity": 1.35, "refractive index": 0.22}, "vCPU_hours": 0.21, "longest_run": "Our DFT code, revPBE+D3 DFPT Γ-point phonons, permittivity and Born charges with their ground state (2 atoms, 432 k-points, 1,536-point non-uniform k-mesh for the field's response in a reduced basis): 3.1 min on 4 vCPUs (Intel Xeon)", "notes_on_the_results": {"notes": ["In revPBE+D3, whose gaps are usually too narrow, the least direct gap is only 1.46 eV, so the index and the figures that follow from it may be too large."]}}], "meta-GGAs": [{"method": "r²SCAN", "program": "our DFT code", "structure_from": "r²SCAN+rVV10", "calculation": "the dielectric response", "qualified_as": {"refractive index": "of the electrons alone, at long wavelengths"}, "values": {"electronic permittivity": 7.83, "refractive index": 2.8}, "minus_measured": {"electronic permittivity": 0.55, "refractive index": 0.08}, "vCPU_hours": 0.053, "longest_run": "Our DFT code, r²SCAN DFPT permittivity and Born charges with their ground state (2 atoms, 7×7×7 k-mesh, 8×8×8 k-mesh for the field's response in a reduced basis, 12×12×12 k-mesh for the sum of the electric susceptibility): 26 s on 4 vCPUs (Intel Xeon)", "time_is_shared_with": ["r²SCAN+rVV10"]}, {"method": "r²SCAN", "program": "our DFT code", "structure_from": "r²SCAN", "calculation": "the dielectric response", "qualified_as": {"refractive index": "of the electrons alone, at long wavelengths"}, "values": {"static permittivity": 10.5, "electronic permittivity": 7.85, "refractive index": 2.8}, "minus_measured": {"static permittivity": 0.4, "electronic permittivity": 0.57, "refractive index": 0.08}, "vCPU_hours": 0.041, "longest_run": "Our DFT code, r²SCAN DFPT Γ-point phonons, permittivity and Born charges with their ground state (2 atoms, 7×7×7 k-mesh, 8×8×8 k-mesh for the field's response in a reduced basis): 37 s on 4 vCPUs (Intel Xeon)"}, {"method": "r²SCAN", "program": "our DFT code", "structure_from": "r²SCAN+D4", "calculation": "the dielectric response", "qualified_as": {"refractive index": "of the electrons alone, at long wavelengths"}, "values": {"electronic permittivity": 7.83, "refractive index": 2.8}, "minus_measured": {"electronic permittivity": 0.55, "refractive index": 0.08}, "vCPU_hours": 0.041, "longest_run": "Our DFT code, r²SCAN DFPT permittivity and Born charges with their ground state (2 atoms, 7×7×7 k-mesh, 8×8×8 k-mesh for the field's response in a reduced basis): 30 s on 4 vCPUs (Intel Xeon)", "time_is_shared_with": ["r²SCAN+D4"]}, {"method": "r²SCAN with spin–orbit coupling", "program": "our DFT code", "structure_from": "r²SCAN+rVV10", "calculation": "an absorption spectrum with spin–orbit coupling", "qualified_as": {"electronic permittivity": "by independent particles and with the shift to HSE06's gap", "refractive index": "by independent particles and with the shift to HSE06's gap, at long wavelengths"}, "values": {"electronic permittivity": 7.45, "refractive index": 2.73}, "minus_measured": {"electronic permittivity": 0.17, "refractive index": 0.01}, "vCPU_hours": 1.6, "longest_run": "Our DFT code, r²SCAN+SOC single point with independent-particle optics (2 atoms, 7×7×7 k-mesh, 42×42×42 k-mesh for the optics, 22 empty bands): 4.9 min on 16 vCPUs (Intel Xeon)"}, {"method": "r²SCAN+D3", "program": "our DFT code", "structure_from": "r²SCAN+D3", "calculation": "the dielectric response", "qualified_as": {"refractive index": "of the electrons alone, at long wavelengths"}, "caution": "Some of these results are doubtful; see the notes after them.", "values": {"static permittivity": 10.3, "electronic permittivity": 7.83, "refractive index": 2.8}, "minus_measured": {"static permittivity": 0.2, "electronic permittivity": 0.55, "refractive index": 0.08}, "vCPU_hours": 0.048, "longest_run": "Our DFT code, r²SCAN+D3 DFPT Γ-point phonons, permittivity and Born charges with their ground state (2 atoms, 7×7×7 k-mesh, 8×8×8 k-mesh for the field's response in a reduced basis): 43 s on 4 vCPUs (Intel Xeon)"}, {"method": "r²SCAN+D4", "program": "our DFT code", "structure_from": "r²SCAN+D4", "calculation": "the dielectric response", "values": {"static permittivity": 10.3}, "minus_measured": {"static permittivity": 0.2}, "vCPU_hours": 0.041, "longest_run": "Our DFT code, r²SCAN DFPT permittivity and Born charges with their ground state (2 atoms, 7×7×7 k-mesh, 8×8×8 k-mesh for the field's response in a reduced basis): 30 s on 4 vCPUs (Intel Xeon)", "time_is_shared_with": ["r²SCAN"]}, {"method": "r²SCAN+rVV10", "program": "our DFT code", "structure_from": "r²SCAN+rVV10", "calculation": "the dielectric response", "values": {"static permittivity": 10.3}, "minus_measured": {"static permittivity": 0.2}, "vCPU_hours": 0.053, "longest_run": "Our DFT code, r²SCAN DFPT permittivity and Born charges with their ground state (2 atoms, 7×7×7 k-mesh, 8×8×8 k-mesh for the field's response in a reduced basis, 12×12×12 k-mesh for the sum of the electric susceptibility): 26 s on 4 vCPUs (Intel Xeon)", "time_is_shared_with": ["r²SCAN"]}, {"method": "r²SCAN+rVV10", "program": "VASP 6.6.1", "structure_from": "r²SCAN+rVV10", "calculation": "the dielectric response", "qualified_as": {"refractive index": "of the electrons alone, at long wavelengths"}, "notes": ["VASP calculated the response to a field from finite fields, and the vibrations at Γ from displacements in r²SCAN+rVV10, for the crystal as our DFT code relaxed it."], "values": {"static permittivity": 10.2, "electronic permittivity": 7.76, "refractive index": 2.79}, "minus_measured": {"static permittivity": 0.1, "electronic permittivity": 0.48, "refractive index": 0.07}}, {"method": "r²SCAN+rVV10 with independent particles and r²SCAN+rVV10's gap", "program": "our DFT code", "structure_from": "r²SCAN+rVV10", "calculation": "an absorption spectrum", "qualified_as": {"refractive index": "at long wavelengths"}, "values": {"electronic permittivity": 8.1, "refractive index": 2.85}, "minus_measured": {"electronic permittivity": 0.82, "refractive index": 0.13}, "vCPU_hours": 0.017, "longest_run": "Our DFT code, r²SCAN+rVV10 single point with independent-particle optics (2 atoms, 7×7×7 k-mesh, 1 k-point for the optics, 5 empty bands): 9 s on 4 vCPUs (Intel Xeon)"}], "hybrid functionals": [{"method": "B3LYP", "program": "our DFT code", "structure_from": "B3LYP", "calculation": "the dielectric response", "qualified_as": {"refractive index": "of the electrons alone, at long wavelengths"}, "caution": "Some of these results are doubtful; see the notes after them.", "values": {"static permittivity": 11.2, "electronic permittivity": 7.61, "refractive index": 2.76}, "minus_measured": {"static permittivity": 1.1, "electronic permittivity": 0.33, "refractive index": 0.04}, "vCPU_hours": 0.83, "longest_run": "Our DFT code, B3LYP DFPT permittivity and Born charges with their ground state (2 atoms, 8×8×8 k-mesh): 1.7 min on 16 vCPUs (Intel Xeon)"}, {"method": "HSE06", "program": "our DFT code", "structure_from": "HSE06", "calculation": "the dielectric response", "qualified_as": {"refractive index": "of the electrons alone, at long wavelengths"}, "values": {"static permittivity": 10.1, "electronic permittivity": 7.35, "refractive index": 2.71}, "minus_measured": {"static permittivity": 0.0, "electronic permittivity": 0.07, "refractive index": -0.01}, "vCPU_hours": 0.55, "longest_run": "Our DFT code, HSE06 DFPT Γ-point phonons with their ground state (2 atoms, 6×6×6 k-mesh): 84 s on 16 vCPUs (Intel Xeon)"}, {"method": "HSE06", "program": "our DFT code", "structure_from": "r²SCAN+rVV10", "calculation": "the electrons' response", "qualified_as": {"electronic permittivity": "on the structure from r²SCAN+rVV10", "refractive index": "on the structure from r²SCAN+rVV10, of the electrons alone, at long wavelengths"}, "values": {"electronic permittivity": 7.33, "refractive index": 2.71}, "minus_measured": {"electronic permittivity": 0.05, "refractive index": -0.01}, "vCPU_hours": 0.28, "longest_run": "Our DFT code, HSE06 DFPT permittivity and Born charges with their ground state (2 atoms, 4×4×4 k-mesh, 6×6×6 k-mesh for the field's response in a reduced basis, 3×3×3 k-mesh for the exact exchange in that response): 32 s on 16 vCPUs (Intel Xeon)"}, {"method": "HSE06+D3", "program": "our DFT code", "structure_from": "HSE06+D3", "calculation": "the dielectric response", "qualified_as": {"refractive index": "of the electrons alone, at long wavelengths"}, "values": {"static permittivity": 9.54, "electronic permittivity": 7.32, "refractive index": 2.71}, "minus_measured": {"static permittivity": -0.56, "electronic permittivity": 0.04, "refractive index": -0.01}, "vCPU_hours": 0.56, "longest_run": "Our DFT code, HSE06 DFPT permittivity and Born charges with their ground state (2 atoms, 4×4×4 k-mesh, 6×6×6 k-mesh for the field's response in a reduced basis, 3×3×3 k-mesh for the exact exchange in that response): 75 s on 16 vCPUs (Intel Xeon)"}, {"method": "HSEsol", "program": "our DFT code", "structure_from": "HSEsol", "calculation": "the dielectric response", "qualified_as": {"refractive index": "of the electrons alone, at long wavelengths"}, "values": {"static permittivity": 9.89, "electronic permittivity": 7.47, "refractive index": 2.73}, "minus_measured": {"static permittivity": -0.21, "electronic permittivity": 0.19, "refractive index": 0.01}, "vCPU_hours": 0.7, "longest_run": "Our DFT code, HSEsol DFPT permittivity and Born charges with their ground state (2 atoms, 4×4×4 k-mesh, 6×6×6 k-mesh for the field's response in a reduced basis, 3×3×3 k-mesh for the exact exchange in that response): 1.8 min on 16 vCPUs (Intel Xeon)"}, {"method": "PBE0", "program": "our DFT code", "structure_from": "PBE0", "calculation": "the dielectric response", "qualified_as": {"refractive index": "of the electrons alone, at long wavelengths"}, "caution": "Some of these results are doubtful; see the notes after them.", "values": {"static permittivity": 10.0, "electronic permittivity": 7.27, "refractive index": 2.7}, "minus_measured": {"static permittivity": -0.1, "electronic permittivity": -0.01, "refractive index": -0.02}, "vCPU_hours": 0.91, "longest_run": "Our DFT code, PBE0 DFPT permittivity and Born charges with their ground state (2 atoms, 7×7×7 k-mesh): 2.4 min on 16 vCPUs (Intel Xeon)"}, {"method": "r²SCAN+rVV10 with independent particles and HSE06's gap", "program": "our DFT code", "structure_from": "r²SCAN+rVV10", "calculation": "an absorption spectrum", "values": {"electronic permittivity": 7.44}, "minus_measured": {"electronic permittivity": 0.16}, "vCPU_hours": 0.11, "longest_run": "Our DFT code, HSE06 single point with band energies (2 atoms, 6×6×6 k-mesh, bands at 3 k-points): 22 s on 16 vCPUs (Intel Xeon)", "time_is_shared_with": ["r²SCAN+rVV10 with independent particles and HSE06's gap, at 589 nm", "r²SCAN+rVV10 with independent particles and HSE06's gap, at long wavelengths"]}, {"method": "r²SCAN+rVV10 with independent particles and HSE06's gap, at 589 nm", "program": "our DFT code", "structure_from": "r²SCAN+rVV10", "calculation": "an absorption spectrum", "qualified_as": {"refractive index": "not at the measured wavelength"}, "values": {"refractive index": 3.0}, "vCPU_hours": 0.11, "longest_run": "Our DFT code, HSE06 single point with band energies (2 atoms, 6×6×6 k-mesh, bands at 3 k-points): 22 s on 16 vCPUs (Intel Xeon)", "time_is_shared_with": ["r²SCAN+rVV10 with independent particles and HSE06's gap", "r²SCAN+rVV10 with independent particles and HSE06's gap, at long wavelengths"]}, {"method": "r²SCAN+rVV10 with independent particles and HSE06's gap, at long wavelengths", "program": "our DFT code", "structure_from": "r²SCAN+rVV10", "calculation": "an absorption spectrum", "values": {"refractive index": 2.73}, "minus_measured": {"refractive index": 0.01}, "vCPU_hours": 0.11, "longest_run": "Our DFT code, HSE06 single point with band energies (2 atoms, 6×6×6 k-mesh, bands at 3 k-points): 22 s on 16 vCPUs (Intel Xeon)", "time_is_shared_with": ["r²SCAN+rVV10 with independent particles and HSE06's gap", "r²SCAN+rVV10 with independent particles and HSE06's gap, at 589 nm"]}, {"method": "r²SCAN0", "program": "our DFT code", "structure_from": "r²SCAN0", "calculation": "the dielectric response", "qualified_as": {"refractive index": "of the electrons alone, at long wavelengths"}, "caution": "Some of these results are doubtful; see the notes after them.", "values": {"static permittivity": 9.55, "electronic permittivity": 6.9, "refractive index": 2.63}, "minus_measured": {"static permittivity": -0.55, "electronic permittivity": -0.38, "refractive index": -0.09}, "vCPU_hours": 0.53, "longest_run": "Our DFT code, r²SCAN0 DFPT Γ-point phonons with their ground state (2 atoms, 7×7×7 k-mesh): 56 s on 16 vCPUs (Intel Xeon)"}, {"method": "r²SCANh", "program": "our DFT code", "structure_from": "r²SCANh", "calculation": "the dielectric response", "qualified_as": {"refractive index": "of the electrons alone, at long wavelengths"}, "caution": "Some of these results are doubtful; see the notes after them.", "values": {"static permittivity": 10.1, "electronic permittivity": 7.38, "refractive index": 2.72}, "minus_measured": {"static permittivity": 0.0, "electronic permittivity": 0.1, "refractive index": 0.0}, "vCPU_hours": 0.95, "longest_run": "Our DFT code, r²SCANh DFPT Γ-point phonons with their ground state (2 atoms, 7×7×7 k-mesh): 2.3 min on 16 vCPUs (Intel Xeon)"}], "GW and the Bethe–Salpeter equation": [{"method": "r²SCAN+rVV10 with independent particles and G₀W₀'s gap", "program": "our DFT code", "structure_from": "r²SCAN+rVV10", "calculation": "an absorption spectrum", "values": {"electronic permittivity": 7.08}, "minus_measured": {"electronic permittivity": -0.2}, "vCPU_hours": 0.41, "longest_run": "Our DFT code, G₀W₀@r²SCAN quasiparticle energies with their ground state (2 atoms, 2×2×2 k-mesh, 1,895 bands, 600 eV screening cutoff): 3.7 min on 4 vCPUs (Intel Xeon)", "time_is_shared_with": ["r²SCAN+rVV10 with independent particles and G₀W₀'s gap, at 589 nm", "r²SCAN+rVV10 with independent particles and G₀W₀'s gap, at long wavelengths"]}, {"method": "r²SCAN+rVV10 with independent particles and G₀W₀'s gap, at 589 nm", "program": "our DFT code", "structure_from": "r²SCAN+rVV10", "calculation": "an absorption spectrum", "qualified_as": {"refractive index": "not at the measured wavelength"}, "notes": ["A shift to G₀W₀'s gap, with no excitons to draw the absorption back down, tends to make the index and its dispersion too low, most where the gap is wide."], "values": {"refractive index": 2.87}, "vCPU_hours": 0.41, "longest_run": "Our DFT code, G₀W₀@r²SCAN quasiparticle energies with their ground state (2 atoms, 2×2×2 k-mesh, 1,895 bands, 600 eV screening cutoff): 3.7 min on 4 vCPUs (Intel Xeon)", "time_is_shared_with": ["r²SCAN+rVV10 with independent particles and G₀W₀'s gap", "r²SCAN+rVV10 with independent particles and G₀W₀'s gap, at long wavelengths"]}, {"method": "r²SCAN+rVV10 with independent particles and G₀W₀'s gap, at long wavelengths", "program": "our DFT code", "structure_from": "r²SCAN+rVV10", "calculation": "an absorption spectrum", "notes": ["A shift to G₀W₀'s gap, with no excitons to draw the absorption back down, tends to make the index and its dispersion too low, most where the gap is wide."], "values": {"refractive index": 2.66}, "minus_measured": {"refractive index": -0.06}, "vCPU_hours": 0.41, "longest_run": "Our DFT code, G₀W₀@r²SCAN quasiparticle energies with their ground state (2 atoms, 2×2×2 k-mesh, 1,895 bands, 600 eV screening cutoff): 3.7 min on 4 vCPUs (Intel Xeon)", "time_is_shared_with": ["r²SCAN+rVV10 with independent particles and G₀W₀'s gap", "r²SCAN+rVV10 with independent particles and G₀W₀'s gap, at 589 nm"]}]}, "notes_on_the_results": {"notes_on_several_methods": [{"methods": ["LDA", "BLYP", "PBE", "PBEsol in our DFT code, on the structure from PBEsol", "revPBE", "RPBE", "PBE+D3", "revPBE+D3", "r²SCAN in our DFT code, on the structure from r²SCAN", "r²SCAN+D3"], "note": "The k-mesh may be coarse for the vibrations. It wasn't refined further, since a small error in their forces would change the static permittivity by under 4%."}, {"methods": ["B3LYP", "PBE0", "r²SCAN0", "r²SCANh"], "note": "The field's k-mesh was a little too coarse. So the response is corrected by two thirds of the change that r²SCAN shows from that mesh to a converged one, since HSE06's electronic permittivity changed by about that share in our tests."}]}}